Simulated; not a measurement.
{"formula": "W", "space_group": "Im-3m", "property": "thermal expansion", "units": {"linear thermal expansion": "10⁻⁶/K"}, "notes": ["The starting structure is a measured one from the Crystallography Open Database, with 1 atom in the primitive cell.", "A method without structure_from relaxed the crystal itself. Its time sums all of its runs on this crystal, with any search of magnetic orders. A method with structure_from starts from that ground state, whose runs its time leaves out, and so does one with relaxed_again_from, which then relaxes the crystal by its own method. Runs on elements and free atoms, which many crystals share, are mostly left out too. Machines differ, so like runs' times can differ severalfold. K-points are counted before symmetry."], "notes_on_several_methods": [{"methods": "all", "note": "This first-order formula was chosen here over the full quasi-harmonic one because it matched measured expansions better, and this crystal may have been among those compared."}], "measured": [{"quantity": "linear thermal expansion", "value": 4.49, "conditions": "at 293 K, from a compilation of the literature", "source": "assessed by Corruccini and Gniewek, NBS Monograph 29, 1961"}], "calculated": {"learned potentials": [{"method": "PET-MAD, quasi-harmonic to first order, on a structure that the potential relaxed and DFT didn't, at 300 K", "program": "the learned potential PET-MAD", "relaxed_again_from": "r²SCAN", "calculation": "quasi-harmonic phonons in a learned potential", "values": {"linear thermal expansion": 5.74}, "minus_measured": {"linear thermal expansion": 1.25}, "vCPU_hours": 0.057, "longest_run": "The learned potential PET-MAD, relaxation, and quasi-harmonic phonons in supercells (1-atom unit cell): 34 s on 4 vCPUs (AMD EPYC)"}, {"method": "PET-OMAD, quasi-harmonic to first order, on a structure that the potential relaxed and DFT didn't, at 300 K", "program": "the learned potential PET-OMAD", "relaxed_again_from": "r²SCAN", "calculation": "quasi-harmonic phonons in a learned potential", "values": {"linear thermal expansion": 5.16}, "minus_measured": {"linear thermal expansion": 0.67}, "vCPU_hours": 0.042, "longest_run": "The learned potential PET-OMAD, relaxation, and quasi-harmonic phonons in supercells (1-atom unit cell): 27 s on 4 vCPUs (AMD EPYC)"}, {"method": "PET-OMat, quasi-harmonic to first order, on a structure that the potential relaxed and DFT didn't, at 300 K", "program": "the learned potential PET-OMat", "relaxed_again_from": "r²SCAN", "calculation": "quasi-harmonic phonons in a learned potential", "values": {"linear thermal expansion": 4.89}, "minus_measured": {"linear thermal expansion": 0.4}, "vCPU_hours": 0.043, "longest_run": "The learned potential PET-OMat, relaxation, and quasi-harmonic phonons in supercells (1-atom unit cell): 28 s on 4 vCPUs (AMD EPYC)"}], "GGAs": [{"method": "PBEsol, quasi-harmonic to first order, at 300 K, on the crystal relaxed again in that", "program": "The DFT code; the learned potential PET-OMAD; the learned potential PET-MAD; the learned potential PET-OMat", "relaxed_again_from": "r²SCAN", "calculation": "quasi-harmonic phonons", "notes": ["Learned potentials only chose its wavevectors and screened its stability."], "values": {"linear thermal expansion": 4.33}, "minus_measured": {"linear thermal expansion": -0.16}, "vCPU_hours": 0.28, "longest_run": "PBEsol single point (6 atoms, 336 k-points): 16 s on 4 vCPUs (Intel Xeon)"}], "meta-GGAs": [{"method": "r²SCAN, quasi-harmonic to first order, at 300 K", "program": "The DFT code; the learned potential PET-OMAD; the learned potential PET-MAD; the learned potential PET-OMat", "structure_from": "r²SCAN", "calculation": "quasi-harmonic phonons", "notes": ["Learned potentials only chose its wavevectors and screened its stability."], "values": {"linear thermal expansion": 4.22}, "minus_measured": {"linear thermal expansion": -0.27}, "vCPU_hours": 0.51, "longest_run": "r²SCAN single point (6 atoms, 288 k-points): 32 s on 4 vCPUs (Intel Xeon)"}]}}